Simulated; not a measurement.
{"formula": "NdB4", "space_group": "P4/mbm", "property": "cell", "units": {"volume": "Å³ per atom", "a": "Å", "c": "Å"}, "notes": ["The measured volume is a single paper's, mostly at room temperature, and other papers' can differ from it by 1 or 2%.", "A calculated cell leaves out zero-point and thermal expansion, unless its method names them.", "The starting structure is a measured one from the Crystallography Open Database, with 20 atoms in the primitive cell.", "Our PAW files hold the 4f electrons of Nd in the core, as those of a trivalent ion, so its 4f moments and levels are left out unless a method treats that shell by name.", "A method without structure_from relaxed the crystal itself. Its time sums all of its runs on this crystal, with any search of magnetic orders. A method with structure_from starts from that ground state, whose runs its time leaves out, and so does one with relaxed_again_from, which then relaxes the crystal by its own method. Runs on elements and free atoms, which many crystals share, are mostly left out too. Machines differ, so like runs' times can differ severalfold. K-points are counted before symmetry."], "measured": [{"quantity": "volume", "value": 10.56, "conditions": "at an unlisted temperature", "source": "Journal of Alloys and Compounds 316, 4, 2001; COD 1511491"}, {"quantity": "a", "value": 7.178, "conditions": "at an unlisted temperature", "source": "Journal of Alloys and Compounds 316, 4, 2001; COD 1511491"}, {"quantity": "c", "value": 4.1, "conditions": "at an unlisted temperature", "source": "Journal of Alloys and Compounds 316, 4, 2001; COD 1511491"}], "calculated": {"learned potentials": [{"method": "MACE-MPA-0 (a learned potential that was trained on PBE), at its own relaxed structure and not DFT's", "program": "UPET 0.3.1; MACE 0.3.16; ASE 3.30", "calculation": "a look by learned potentials", "values": {"volume": 10.84}, "minus_measured": {"volume": 0.28}, "vCPU_hours": 0.17, "longest_run": "The learned potentials MACE-MPA-0, PET-MAD, PET-OMat and PET-OMATPES, relaxation in each (12 atoms): 28 s on 4 vCPUs (AMD EPYC)", "time_is_shared_with": ["PET-OMat"]}, {"method": "PET-OMat (a learned potential that was trained on PBE), at its own relaxed structure and not DFT's", "program": "UPET 0.3.1; MACE 0.3.16; ASE 3.30", "calculation": "a look by learned potentials", "values": {"volume": 10.79}, "minus_measured": {"volume": 0.23}, "vCPU_hours": 0.17, "longest_run": "The learned potentials MACE-MPA-0, PET-MAD, PET-OMat and PET-OMATPES, relaxation in each (12 atoms): 28 s on 4 vCPUs (AMD EPYC)", "time_is_shared_with": ["MACE-MPA-0"]}], "the local density approximation": [{"method": "LDA", "program": "our DFT code", "values": {"volume": 10.34, "a": 7.139, "c": 4.058}, "minus_measured": {"volume": -0.22, "a": -0.039, "c": -0.042}, "volume_above_measured_percent": -2.1, "vCPU_hours": 0.099, "longest_run": "Our DFT code, LDA relaxation (20 atoms, 180 k-points, 8 steps): 10 s on 16 vCPUs (AMD EPYC)"}], "GGAs": [{"method": "AM05", "program": "VASP 6.6.1", "values": {"volume": 10.54, "a": 7.186, "c": 4.083}, "minus_measured": {"volume": -0.02, "a": 0.008, "c": -0.017}, "volume_above_measured_percent": -0.2}, {"method": "BLYP", "program": "our DFT code", "values": {"volume": 11.09, "a": 7.294, "c": 4.169}, "minus_measured": {"volume": 0.53, "a": 0.116, "c": 0.069}, "volume_above_measured_percent": 5.0, "vCPU_hours": 0.14, "longest_run": "Our DFT code, BLYP relaxation (20 atoms, 180 k-points, 7 steps): 18 s on 16 vCPUs (Intel Xeon)"}, {"method": "PBE", "program": "VASP 6.6.1", "values": {"volume": 10.78, "a": 7.233, "c": 4.119}, "minus_measured": {"volume": 0.22, "a": 0.055, "c": 0.019}, "volume_above_measured_percent": 2.0}, {"method": "PBE", "program": "our DFT code", "values": {"volume": 10.79, "a": 7.237, "c": 4.121}, "minus_measured": {"volume": 0.23, "a": 0.059, "c": 0.021}, "volume_above_measured_percent": 2.2, "vCPU_hours": 0.089, "longest_run": "Our DFT code, PBE single point (20 atoms, 48 k-points, spin-polarised): 8 s on 4 vCPUs (AMD EPYC)"}, {"method": "PBEsol", "program": "our DFT code", "values": {"volume": 10.57, "a": 7.193, "c": 4.088}, "minus_measured": {"volume": 0.01, "a": 0.015, "c": -0.012}, "volume_above_measured_percent": 0.1, "vCPU_hours": 0.14, "longest_run": "Our DFT code, PBEsol relaxation (20 atoms, 180 k-points, 6 steps): 18 s on 16 vCPUs (Intel Xeon)"}, {"method": "PBEsol", "program": "VASP 6.6.1", "values": {"volume": 10.56, "a": 7.19, "c": 4.086}, "minus_measured": {"volume": 0.0, "a": 0.012, "c": -0.014}, "volume_above_measured_percent": 0.0}, {"method": "revPBE", "program": "our DFT code", "values": {"volume": 10.94, "a": 7.271, "c": 4.141}, "minus_measured": {"volume": 0.38, "a": 0.093, "c": 0.041}, "volume_above_measured_percent": 3.6, "vCPU_hours": 0.093, "longest_run": "Our DFT code, revPBE relaxation (20 atoms, 180 k-points, 7 steps): 9 s on 16 vCPUs (AMD EPYC)"}, {"method": "RPBE", "program": "our DFT code", "values": {"volume": 10.99, "a": 7.281, "c": 4.147}, "minus_measured": {"volume": 0.43, "a": 0.103, "c": 0.047}, "volume_above_measured_percent": 4.1, "vCPU_hours": 0.098, "longest_run": "Our DFT code, RPBE relaxation (20 atoms, 180 k-points, 7 steps): 9 s on 16 vCPUs (AMD EPYC)"}], "GGAs with dispersion forces": [{"method": "BEEF-vdW", "program": "VASP 6.6.1", "values": {"volume": 10.79, "a": 7.237, "c": 4.123}, "minus_measured": {"volume": 0.23, "a": 0.059, "c": 0.023}, "volume_above_measured_percent": 2.2}, {"method": "optB86b-vdW", "program": "VASP 6.6.1", "values": {"volume": 10.73, "a": 7.226, "c": 4.111}, "minus_measured": {"volume": 0.17, "a": 0.048, "c": 0.011}, "volume_above_measured_percent": 1.6}, {"method": "optB88-vdW", "program": "VASP 6.6.1", "values": {"volume": 10.8, "a": 7.238, "c": 4.125}, "minus_measured": {"volume": 0.24, "a": 0.06, "c": 0.025}, "volume_above_measured_percent": 2.3}, {"method": "PBE+D3", "program": "our DFT code", "values": {"volume": 10.54, "a": 7.182, "c": 4.088}, "minus_measured": {"volume": -0.02, "a": 0.004, "c": -0.012}, "volume_above_measured_percent": -0.2, "vCPU_hours": 0.089, "longest_run": "Our DFT code, PBE+D3 relaxation (20 atoms, 180 k-points, 6 steps): 8 s on 16 vCPUs (AMD EPYC)"}, {"method": "rev-vdW-DF2", "program": "VASP 6.6.1", "values": {"volume": 10.7, "a": 7.219, "c": 4.108}, "minus_measured": {"volume": 0.14, "a": 0.041, "c": 0.008}, "volume_above_measured_percent": 1.3}, {"method": "revPBE+D3", "program": "our DFT code", "values": {"volume": 10.47, "a": 7.164, "c": 4.08}, "minus_measured": {"volume": -0.09, "a": -0.014, "c": -0.02}, "volume_above_measured_percent": -0.9, "vCPU_hours": 0.088, "longest_run": "Our DFT code, revPBE+D3 relaxation (20 atoms, 180 k-points, 6 steps): 8 s on 16 vCPUs (AMD EPYC)"}, {"method": "rVV10", "program": "VASP 6.6.1", "values": {"volume": 10.89, "a": 7.255, "c": 4.138}, "minus_measured": {"volume": 0.33, "a": 0.077, "c": 0.038}, "volume_above_measured_percent": 3.1}, {"method": "vdW-DF-cx", "program": "VASP 6.6.1", "values": {"volume": 10.7, "a": 7.221, "c": 4.104}, "minus_measured": {"volume": 0.14, "a": 0.043, "c": 0.004}, "volume_above_measured_percent": 1.3}, {"method": "vdW-DF2", "program": "VASP 6.6.1", "values": {"volume": 11.18, "a": 7.31, "c": 4.183}, "minus_measured": {"volume": 0.62, "a": 0.132, "c": 0.083}, "volume_above_measured_percent": 5.8}, {"method": "vdW-DF3-opt2", "program": "VASP 6.6.1", "values": {"volume": 10.66, "a": 7.21, "c": 4.102}, "minus_measured": {"volume": 0.1, "a": 0.032, "c": 0.002}, "volume_above_measured_percent": 1.0}], "meta-GGAs": [{"method": "LAK", "program": "VASP 6.6.1", "values": {"volume": 10.93, "a": 7.265, "c": 4.143}, "minus_measured": {"volume": 0.37, "a": 0.087, "c": 0.043}, "volume_above_measured_percent": 3.5}, {"method": "MS2", "program": "VASP 6.6.1", "values": {"volume": 10.56, "a": 7.182, "c": 4.096}, "minus_measured": {"volume": 0.0, "a": 0.004, "c": -0.004}, "volume_above_measured_percent": 0.0}, {"method": "revTPSS", "program": "VASP 6.6.1", "values": {"volume": 10.6, "a": 7.199, "c": 4.092}, "minus_measured": {"volume": 0.04, "a": 0.021, "c": -0.008}, "volume_above_measured_percent": 0.4}, {"method": "r²SCAN", "program": "our DFT code", "values": {"volume": 10.8, "a": 7.239, "c": 4.12}, "minus_measured": {"volume": 0.24, "a": 0.061, "c": 0.02}, "volume_above_measured_percent": 2.2, "vCPU_hours": 0.15, "longest_run": "Our DFT code, r²SCAN single point (20 atoms, 48 k-points, spin-polarised): 12 s on 4 vCPUs (AMD EPYC)"}, {"method": "r²SCAN", "program": "VASP 6.6.1", "values": {"volume": 10.79, "a": 7.239, "c": 4.118}, "minus_measured": {"volume": 0.23, "a": 0.061, "c": 0.018}, "volume_above_measured_percent": 2.2}, {"method": "r²SCAN+D3", "program": "our DFT code", "values": {"volume": 10.68, "a": 7.213, "c": 4.105}, "minus_measured": {"volume": 0.12, "a": 0.035, "c": 0.005}, "volume_above_measured_percent": 1.1, "vCPU_hours": 0.14, "longest_run": "Our DFT code, r²SCAN+D3 relaxation (20 atoms, 180 k-points, 5 steps): 13 s on 16 vCPUs (Intel Xeon)"}, {"method": "r²SCAN+D4", "program": "our DFT code", "values": {"volume": 10.7, "a": 7.219, "c": 4.107}, "minus_measured": {"volume": 0.14, "a": 0.041, "c": 0.007}, "volume_above_measured_percent": 1.3, "vCPU_hours": 0.13, "longest_run": "Our DFT code, r²SCAN+D4 single point (20 atoms, 48 k-points, spin-polarised): 10 s on 4 vCPUs (AMD EPYC)"}, {"method": "r²SCAN+rVV10", "program": "our DFT code", "values": {"volume": 10.74, "a": 7.229, "c": 4.113}, "minus_measured": {"volume": 0.18, "a": 0.051, "c": 0.013}, "volume_above_measured_percent": 1.7, "vCPU_hours": 0.14, "longest_run": "Our DFT code, r²SCAN+rVV10 single point (20 atoms, 48 k-points, spin-polarised): 10 s on 4 vCPUs (AMD EPYC)"}, {"method": "r²SCAN-L", "program": "VASP 6.6.1", "values": {"volume": 10.78, "a": 7.236, "c": 4.119}, "minus_measured": {"volume": 0.22, "a": 0.058, "c": 0.019}, "volume_above_measured_percent": 2.1}, {"method": "SCAN", "program": "VASP 6.6.1", "values": {"volume": 10.68, "a": 7.21, "c": 4.11}, "minus_measured": {"volume": 0.12, "a": 0.032, "c": 0.01}, "volume_above_measured_percent": 1.1}], "hybrid functionals": [{"method": "B3LYP", "program": "our DFT code", "values": {"volume": 10.91, "a": 7.255, "c": 4.145}, "minus_measured": {"volume": 0.35, "a": 0.077, "c": 0.045}, "volume_above_measured_percent": 3.3, "vCPU_hours": 1.3, "longest_run": "Our DFT code, B3LYP relaxation (20 atoms, 54 k-points, 5 steps): 4.3 min on 16 vCPUs (Intel Xeon)"}, {"method": "HSE06", "program": "our DFT code", "values": {"volume": 10.68, "a": 7.213, "c": 4.106}, "minus_measured": {"volume": 0.12, "a": 0.035, "c": 0.006}, "volume_above_measured_percent": 1.1, "vCPU_hours": 0.8, "longest_run": "Our DFT code, HSE06 relaxation (20 atoms, 54 k-points, 6 steps): 2.5 min on 16 vCPUs (AMD EPYC)"}, {"method": "HSE06+D3", "program": "our DFT code", "values": {"volume": 10.37, "a": 7.143, "c": 4.066}, "minus_measured": {"volume": -0.19, "a": -0.035, "c": -0.034}, "volume_above_measured_percent": -1.8, "vCPU_hours": 0.92, "longest_run": "Our DFT code, HSE06+D3 relaxation (20 atoms, 54 k-points, 8 steps): 3.0 min on 16 vCPUs (AMD EPYC)"}, {"method": "HSEsol", "program": "our DFT code", "values": {"volume": 10.54, "a": 7.182, "c": 4.085}, "minus_measured": {"volume": -0.02, "a": 0.004, "c": -0.015}, "volume_above_measured_percent": -0.2, "vCPU_hours": 1.2, "longest_run": "Our DFT code, HSEsol relaxation (20 atoms, 54 k-points, 6 steps): 4.0 min on 16 vCPUs (Intel Xeon)"}, {"method": "PBE0", "program": "our DFT code", "values": {"volume": 10.68, "a": 7.212, "c": 4.105}, "minus_measured": {"volume": 0.12, "a": 0.034, "c": 0.005}, "volume_above_measured_percent": 1.1, "vCPU_hours": 1.7, "longest_run": "Our DFT code, PBE0 relaxation (20 atoms, 54 k-points, 7 steps): 5.7 min on 16 vCPUs (Intel Xeon)"}, {"method": "r²SCAN0", "program": "our DFT code", "values": {"volume": 10.71, "a": 7.219, "c": 4.109}, "minus_measured": {"volume": 0.15, "a": 0.041, "c": 0.009}, "volume_above_measured_percent": 1.4, "vCPU_hours": 1.6, "longest_run": "Our DFT code, r²SCAN0 relaxation (20 atoms, 54 k-points, 6 steps): 5.2 min on 16 vCPUs (Intel Xeon)"}, {"method": "r²SCANh", "program": "our DFT code", "values": {"volume": 10.76, "a": 7.23, "c": 4.117}, "minus_measured": {"volume": 0.2, "a": 0.052, "c": 0.017}, "volume_above_measured_percent": 1.9, "vCPU_hours": 1.3, "longest_run": "Our DFT code, r²SCANh relaxation (20 atoms, 54 k-points, 6 steps): 4.3 min on 16 vCPUs (AMD EPYC)"}]}, "without_a_value": [{"methods": ["HSE06 in VASP"], "why": "Our set-up doesn't run it."}, {"methods": ["r²SCAN in ABINIT"], "why": "Our set-up doesn't run it."}, {"methods": ["OFR2 in VASP"], "why": "Our set-up doesn't run it."}]}